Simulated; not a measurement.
{"formula": "NaSc(SeO3)2", "space_group": "Pnma", "property": "cell", "units": {"volume": "Å³ per atom", "a": "Å", "b": "Å", "c": "Å"}, "notes": ["The measured volume is a single paper's, mostly at room temperature, and other papers' can differ from it by 1 or 2%.", "A calculated cell leaves out zero-point and thermal expansion, unless its method names them.", "The starting structure is a measured one from the Crystallography Open Database, with 40 atoms in the primitive cell.", "A method without structure_from relaxed the crystal itself. Its time sums all of its runs on this crystal, with any search of magnetic orders. A method with structure_from starts from that ground state, whose runs its time leaves out, and so does one with relaxed_again_from, which then relaxes the crystal by its own method. Runs on elements and free atoms, which many crystals share, are mostly left out too. Machines differ, so like runs' times can differ severalfold. K-points are counted before symmetry."], "measured": [{"quantity": "volume", "value": 14.24, "conditions": "at 298 K", "source": "Song and Ok, Inorganic Chemistry, 2015; COD 4342919"}, {"quantity": "a", "value": 12.807, "conditions": "at 298 K", "source": "Song and Ok, Inorganic Chemistry, 2015; COD 4342919"}, {"quantity": "b", "value": 5.465, "conditions": "at 298 K", "source": "Song and Ok, Inorganic Chemistry, 2015; COD 4342919"}, {"quantity": "c", "value": 8.141, "conditions": "at 298 K", "source": "Song and Ok, Inorganic Chemistry, 2015; COD 4342919"}], "calculated": {"the local density approximation": [{"method": "LDA", "program": "our DFT code", "values": {"volume": 13.49, "a": 12.431, "b": 5.449, "c": 7.969}, "minus_measured": {"volume": -0.75, "a": -0.376, "b": -0.016, "c": -0.172}, "volume_above_measured_percent": -5.3, "vCPU_hours": 0.27, "longest_run": "Our DFT code, LDA single point (40 atoms, 24 k-points, spin-polarised): 30 s on 4 vCPUs (AMD EPYC)"}], "GGAs": [{"method": "AM05", "program": "VASP 6.6.1", "values": {"volume": 14.67, "a": 12.889, "b": 5.522, "c": 8.247}, "minus_measured": {"volume": 0.43, "a": 0.082, "b": 0.057, "c": 0.106}, "volume_above_measured_percent": 3.0}, {"method": "BLYP", "program": "our DFT code", "values": {"volume": 15.68, "a": 13.282, "b": 5.613, "c": 8.412}, "minus_measured": {"volume": 1.44, "a": 0.475, "b": 0.148, "c": 0.271}, "volume_above_measured_percent": 10.1, "vCPU_hours": 0.45, "longest_run": "Our DFT code, BLYP relaxation (40 atoms, 24 k-points, 8 steps): 45 s on 16 vCPUs (AMD EPYC)"}, {"method": "PBE", "program": "VASP 6.6.1", "values": {"volume": 15.1, "a": 13.023, "b": 5.564, "c": 8.333}, "minus_measured": {"volume": 0.86, "a": 0.216, "b": 0.099, "c": 0.192}, "volume_above_measured_percent": 6.0}, {"method": "PBE", "program": "our DFT code", "values": {"volume": 15.07, "a": 13.023, "b": 5.561, "c": 8.327}, "minus_measured": {"volume": 0.83, "a": 0.216, "b": 0.096, "c": 0.186}, "volume_above_measured_percent": 5.8, "vCPU_hours": 0.29, "longest_run": "Our DFT code, PBE single point (40 atoms, 24 k-points, spin-polarised): 31 s on 4 vCPUs (AMD EPYC)"}, {"method": "PBEsol", "program": "our DFT code", "values": {"volume": 14.25, "a": 12.696, "b": 5.503, "c": 8.16}, "minus_measured": {"volume": 0.01, "a": -0.111, "b": 0.038, "c": 0.019}, "volume_above_measured_percent": 0.1, "vCPU_hours": 0.45, "longest_run": "Our DFT code, PBEsol relaxation (40 atoms, 24 k-points, 7 steps): 38 s on 16 vCPUs (AMD EPYC)"}, {"method": "PBEsol", "program": "VASP 6.6.1", "values": {"volume": 14.28, "a": 12.701, "b": 5.508, "c": 8.165}, "minus_measured": {"volume": 0.04, "a": -0.106, "b": 0.043, "c": 0.024}, "volume_above_measured_percent": 0.2}, {"method": "revPBE", "program": "our DFT code", "values": {"volume": 15.8, "a": 13.318, "b": 5.604, "c": 8.466}, "minus_measured": {"volume": 1.56, "a": 0.511, "b": 0.139, "c": 0.325}, "volume_above_measured_percent": 10.9, "vCPU_hours": 0.29, "longest_run": "Our DFT code, revPBE single point (40 atoms, 24 k-points, spin-polarised): 32 s on 4 vCPUs (AMD EPYC)"}, {"method": "RPBE", "program": "our DFT code", "values": {"volume": 15.98, "a": 13.394, "b": 5.615, "c": 8.496}, "minus_measured": {"volume": 1.74, "a": 0.587, "b": 0.15, "c": 0.355}, "volume_above_measured_percent": 12.1, "vCPU_hours": 0.3, "longest_run": "Our DFT code, RPBE single point (40 atoms, 24 k-points, spin-polarised): 32 s on 4 vCPUs (AMD EPYC)"}], "GGAs with dispersion forces": [{"method": "BEEF-vdW", "program": "VASP 6.6.1", "values": {"volume": 15.2, "a": 13.039, "b": 5.578, "c": 8.361}, "minus_measured": {"volume": 0.96, "a": 0.232, "b": 0.113, "c": 0.22}, "volume_above_measured_percent": 6.7}, {"method": "optB86b-vdW", "program": "VASP 6.6.1", "values": {"volume": 14.31, "a": 12.671, "b": 5.532, "c": 8.166}, "minus_measured": {"volume": 0.07, "a": -0.136, "b": 0.067, "c": 0.025}, "volume_above_measured_percent": 0.5}, {"method": "optB88-vdW", "program": "VASP 6.6.1", "values": {"volume": 14.41, "a": 12.708, "b": 5.544, "c": 8.181}, "minus_measured": {"volume": 0.17, "a": -0.099, "b": 0.079, "c": 0.04}, "volume_above_measured_percent": 1.2}, {"method": "PBE+D3", "program": "our DFT code", "values": {"volume": 14.37, "a": 12.697, "b": 5.528, "c": 8.191}, "minus_measured": {"volume": 0.13, "a": -0.11, "b": 0.063, "c": 0.05}, "volume_above_measured_percent": 0.9, "vCPU_hours": 0.44, "longest_run": "Our DFT code, PBE+D3 single point (40 atoms, 24 k-points, spin-polarised): 50 s on 4 vCPUs (AMD EPYC)"}, {"method": "rev-vdW-DF2", "program": "VASP 6.6.1", "values": {"volume": 14.39, "a": 12.7, "b": 5.536, "c": 8.184}, "minus_measured": {"volume": 0.15, "a": -0.107, "b": 0.071, "c": 0.043}, "volume_above_measured_percent": 1.0}, {"method": "revPBE+D3", "program": "our DFT code", "values": {"volume": 14.32, "a": 12.64, "b": 5.537, "c": 8.186}, "minus_measured": {"volume": 0.08, "a": -0.167, "b": 0.072, "c": 0.045}, "volume_above_measured_percent": 0.5, "vCPU_hours": 0.37, "longest_run": "Our DFT code, revPBE+D3 single point (40 atoms, 24 k-points, spin-polarised): 32 s on 4 vCPUs (AMD EPYC)"}, {"method": "rVV10", "program": "VASP 6.6.1", "values": {"volume": 14.61, "a": 12.758, "b": 5.574, "c": 8.218}, "minus_measured": {"volume": 0.37, "a": -0.049, "b": 0.109, "c": 0.077}, "volume_above_measured_percent": 2.6}, {"method": "vdW-DF-cx", "program": "VASP 6.6.1", "values": {"volume": 14.25, "a": 12.643, "b": 5.525, "c": 8.162}, "minus_measured": {"volume": 0.01, "a": -0.164, "b": 0.06, "c": 0.021}, "volume_above_measured_percent": 0.1}, {"method": "vdW-DF2", "program": "VASP 6.6.1", "values": {"volume": 15.35, "a": 13.021, "b": 5.637, "c": 8.367}, "minus_measured": {"volume": 1.11, "a": 0.214, "b": 0.172, "c": 0.226}, "volume_above_measured_percent": 7.8}, {"method": "vdW-DF3-opt2", "program": "VASP 6.6.1", "values": {"volume": 14.25, "a": 12.653, "b": 5.527, "c": 8.152}, "minus_measured": {"volume": 0.01, "a": -0.154, "b": 0.062, "c": 0.011}, "volume_above_measured_percent": 0.0}], "meta-GGAs": [{"method": "LAK", "program": "VASP 6.6.1", "values": {"volume": 14.49, "a": 12.872, "b": 5.505, "c": 8.176}, "minus_measured": {"volume": 0.25, "a": 0.065, "b": 0.04, "c": 0.035}, "volume_above_measured_percent": 1.7}, {"method": "MS2", "program": "VASP 6.6.1", "values": {"volume": 14.37, "a": 12.8, "b": 5.494, "c": 8.172}, "minus_measured": {"volume": 0.13, "a": -0.007, "b": 0.029, "c": 0.031}, "volume_above_measured_percent": 0.9}, {"method": "revTPSS", "program": "VASP 6.6.1", "values": {"volume": 14.61, "a": 12.826, "b": 5.53, "c": 8.241}, "minus_measured": {"volume": 0.37, "a": 0.019, "b": 0.065, "c": 0.1}, "volume_above_measured_percent": 2.6}, {"method": "r²SCAN", "program": "our DFT code", "values": {"volume": 14.33, "a": 12.793, "b": 5.497, "c": 8.149}, "minus_measured": {"volume": 0.09, "a": -0.014, "b": 0.032, "c": 0.008}, "volume_above_measured_percent": 0.6, "vCPU_hours": 0.48, "longest_run": "Our DFT code, r²SCAN single point with band energies (40 atoms, 24 k-points, bands at 59 k-points): 24 s on 16 vCPUs (AMD EPYC)"}, {"method": "r²SCAN", "program": "VASP 6.6.1", "values": {"volume": 14.32, "a": 12.783, "b": 5.496, "c": 8.152}, "minus_measured": {"volume": 0.08, "a": -0.024, "b": 0.031, "c": 0.011}, "volume_above_measured_percent": 0.5}, {"method": "r²SCAN+D3", "program": "our DFT code", "values": {"volume": 14.03, "a": 12.656, "b": 5.479, "c": 8.097}, "minus_measured": {"volume": -0.21, "a": -0.151, "b": 0.014, "c": -0.044}, "volume_above_measured_percent": -1.5, "vCPU_hours": 0.48, "longest_run": "Our DFT code, r²SCAN+D3 single point with band energies (40 atoms, 24 k-points, bands at 59 k-points): 33 s on 16 vCPUs (AMD EPYC)"}, {"method": "r²SCAN+D4", "program": "our DFT code", "values": {"volume": 14.1, "a": 12.69, "b": 5.483, "c": 8.107}, "minus_measured": {"volume": -0.14, "a": -0.117, "b": 0.018, "c": -0.034}, "volume_above_measured_percent": -1.0, "vCPU_hours": 0.4, "longest_run": "Our DFT code, r²SCAN+D4 single point with band energies (40 atoms, 24 k-points, bands at 59 k-points): 20 s on 16 vCPUs (AMD EPYC)"}, {"method": "r²SCAN+rVV10", "program": "our DFT code", "values": {"volume": 14.0, "a": 12.641, "b": 5.48, "c": 8.083}, "minus_measured": {"volume": -0.24, "a": -0.166, "b": 0.015, "c": -0.058}, "volume_above_measured_percent": -1.7, "vCPU_hours": 0.46, "longest_run": "Our DFT code, r²SCAN+rVV10 single point with band energies (40 atoms, 24 k-points, bands at 59 k-points): 24 s on 16 vCPUs (AMD EPYC)"}, {"method": "SCAN", "program": "VASP 6.6.1", "values": {"volume": 14.18, "a": 12.721, "b": 5.488, "c": 8.122}, "minus_measured": {"volume": -0.06, "a": -0.086, "b": 0.023, "c": -0.019}, "volume_above_measured_percent": -0.5}], "hybrid functionals": [{"method": "B3LYP", "program": "our DFT code", "values": {"volume": 15.05, "a": 13.122, "b": 5.538, "c": 8.284}, "minus_measured": {"volume": 0.81, "a": 0.315, "b": 0.073, "c": 0.143}, "volume_above_measured_percent": 5.6, "vCPU_hours": 1.7, "longest_run": "Our DFT code, B3LYP relaxation (40 atoms, 6 k-points, 7 steps): 2.4 min on 16 vCPUs (AMD EPYC)"}, {"method": "HSE06", "program": "our DFT code", "values": {"volume": 14.57, "a": 12.917, "b": 5.489, "c": 8.218}, "minus_measured": {"volume": 0.33, "a": 0.11, "b": 0.024, "c": 0.077}, "volume_above_measured_percent": 2.3, "vCPU_hours": 1.1, "longest_run": "Our DFT code, HSE06 relaxation (40 atoms, 6 k-points, 6 steps): 54 s on 16 vCPUs (AMD EPYC)"}, {"method": "HSE06", "program": "VASP 6.6.1", "values": {"volume": 14.59, "a": 12.926, "b": 5.495, "c": 8.216}, "minus_measured": {"volume": 0.35, "a": 0.119, "b": 0.03, "c": 0.075}, "volume_above_measured_percent": 2.4}, {"method": "HSE06+D3", "program": "our DFT code", "values": {"volume": 13.85, "a": 12.594, "b": 5.454, "c": 8.067}, "minus_measured": {"volume": -0.39, "a": -0.213, "b": -0.011, "c": -0.074}, "volume_above_measured_percent": -2.7, "vCPU_hours": 1.1, "longest_run": "Our DFT code, HSE06+D3 relaxation (40 atoms, 6 k-points, 6 steps): 69 s on 16 vCPUs (AMD EPYC)"}, {"method": "HSEsol", "program": "our DFT code", "values": {"volume": 13.99, "a": 12.677, "b": 5.453, "c": 8.093}, "minus_measured": {"volume": -0.25, "a": -0.13, "b": -0.012, "c": -0.048}, "volume_above_measured_percent": -1.8, "vCPU_hours": 3.1, "longest_run": "Our DFT code, HSEsol relaxation (40 atoms, 6 k-points, 5 steps): 4.6 min on 16 vCPUs (AMD EPYC)"}, {"method": "PBE0", "program": "our DFT code", "values": {"volume": 14.54, "a": 12.909, "b": 5.489, "c": 8.206}, "minus_measured": {"volume": 0.3, "a": 0.102, "b": 0.024, "c": 0.065}, "volume_above_measured_percent": 2.0, "vCPU_hours": 1.9, "longest_run": "Our DFT code, PBE0 single point with band energies (40 atoms, 18 k-points, bands at 3 k-points): 1.9 min on 32 vCPUs (Intel Xeon)"}, {"method": "r²SCAN0", "program": "our DFT code", "values": {"volume": 14.1, "a": 12.761, "b": 5.455, "c": 8.103}, "minus_measured": {"volume": -0.14, "a": -0.046, "b": -0.01, "c": -0.038}, "volume_above_measured_percent": -1.0, "vCPU_hours": 1.2, "longest_run": "Our DFT code, r²SCAN0 relaxation (40 atoms, 6 k-points, 6 steps): 71 s on 16 vCPUs (AMD EPYC)"}, {"method": "r²SCANh", "program": "our DFT code", "values": {"volume": 14.23, "a": 12.777, "b": 5.479, "c": 8.133}, "minus_measured": {"volume": -0.01, "a": -0.03, "b": 0.014, "c": -0.008}, "volume_above_measured_percent": -0.1, "vCPU_hours": 1.0, "longest_run": "Our DFT code, r²SCANh relaxation (40 atoms, 6 k-points, 6 steps): 63 s on 16 vCPUs (AMD EPYC)"}]}, "without_a_value": [{"methods": ["r²SCAN in ABINIT"]}, {"methods": ["r²SCAN-L in VASP"], "why": "Our set-up doesn't run it."}, {"methods": ["OFR2 in VASP"], "why": "Our set-up doesn't run it."}]}